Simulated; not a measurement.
{"formula": "Na3MoO4Cl", "space_group": "P4/nmm", "property": "cell", "units": {"volume": "Å³ per atom", "a": "Å", "c": "Å"}, "notes": ["The measured volume is a single paper's, mostly at room temperature, and other papers' can differ from it by 1 or 2%.", "A calculated cell leaves out zero-point and thermal expansion, unless its method names them.", "The starting structure is a measured one from the Crystallography Open Database, with 18 atoms in the primitive cell.", "The ground states with a U are in PBE+U (U = 4.38 eV on Mo).", "A method without structure_from relaxed the crystal itself. Its time sums all of its runs on this crystal, with any search of magnetic orders. A method with structure_from starts from that ground state, whose runs its time leaves out, and so does one with relaxed_again_from, which then relaxes the crystal by its own method. Runs on elements and free atoms, which many crystals share, are mostly left out too. Machines differ, so like runs' times can differ severalfold. K-points are counted before symmetry."], "measured": [{"quantity": "volume", "value": 16.66, "conditions": "at an unlisted temperature", "source": "Han et al., Journal of Solid State Chemistry, 2016; COD 1561543"}, {"quantity": "a", "value": 7.494, "conditions": "at an unlisted temperature", "source": "Han et al., Journal of Solid State Chemistry, 2016; COD 1561543"}, {"quantity": "c", "value": 5.341, "conditions": "at an unlisted temperature", "source": "Han et al., Journal of Solid State Chemistry, 2016; COD 1561543"}], "calculated": {"the local density approximation": [{"method": "LDA", "program": "our DFT code", "values": {"volume": 15.42, "a": 7.313, "c": 5.189}, "minus_measured": {"volume": -1.24, "a": -0.181, "c": -0.152}, "volume_above_measured_percent": -7.5, "vCPU_hours": 0.049, "longest_run": "Our DFT code, LDA single point with band energies (18 atoms, 48 k-points, bands at 44 k-points): 9 s on 4 vCPUs (AMD EPYC)"}], "GGAs": [{"method": "AM05", "program": "VASP 6.6.1", "values": {"volume": 17.11, "a": 7.564, "c": 5.382}, "minus_measured": {"volume": 0.45, "a": 0.07, "c": 0.041}, "volume_above_measured_percent": 2.7}, {"method": "BLYP", "program": "our DFT code", "values": {"volume": 17.7, "a": 7.646, "c": 5.45}, "minus_measured": {"volume": 1.04, "a": 0.152, "c": 0.109}, "volume_above_measured_percent": 6.2, "vCPU_hours": 0.05, "longest_run": "Our DFT code, BLYP single point (18 atoms, 45 k-points, spin-polarised): 10 s on 4 vCPUs (AMD EPYC)"}, {"method": "PBE", "program": "VASP 6.6.1", "values": {"volume": 17.3, "a": 7.593, "c": 5.402}, "minus_measured": {"volume": 0.64, "a": 0.099, "c": 0.061}, "volume_above_measured_percent": 3.8}, {"method": "PBE", "program": "our DFT code", "values": {"volume": 17.29, "a": 7.591, "c": 5.401}, "minus_measured": {"volume": 0.63, "a": 0.097, "c": 0.06}, "volume_above_measured_percent": 3.8, "vCPU_hours": 0.046, "longest_run": "Our DFT code, PBE relaxation (18 atoms, 45 k-points, 6 steps): 9 s on 4 vCPUs (AMD EPYC)"}, {"method": "PBEsol", "program": "our DFT code", "values": {"volume": 16.53, "a": 7.482, "c": 5.316}, "minus_measured": {"volume": -0.13, "a": -0.012, "c": -0.025}, "volume_above_measured_percent": -0.8, "vCPU_hours": 0.044, "longest_run": "Our DFT code, PBEsol relaxation (18 atoms, 45 k-points, 6 steps): 9 s on 4 vCPUs (AMD EPYC)"}, {"method": "PBEsol", "program": "VASP 6.6.1", "values": {"volume": 16.59, "a": 7.49, "c": 5.322}, "minus_measured": {"volume": -0.07, "a": -0.004, "c": -0.019}, "volume_above_measured_percent": -0.5}, {"method": "revPBE", "program": "our DFT code", "values": {"volume": 18.34, "a": 7.739, "c": 5.512}, "minus_measured": {"volume": 1.68, "a": 0.245, "c": 0.171}, "volume_above_measured_percent": 10.1, "vCPU_hours": 0.047, "longest_run": "Our DFT code, revPBE single point with band energies (18 atoms, 36 k-points, bands at 39 k-points): 10 s on 4 vCPUs (AMD EPYC)"}, {"method": "RPBE", "program": "our DFT code", "values": {"volume": 18.49, "a": 7.761, "c": 5.526}, "minus_measured": {"volume": 1.83, "a": 0.267, "c": 0.185}, "volume_above_measured_percent": 11.0, "vCPU_hours": 0.047, "longest_run": "Our DFT code, RPBE single point with band energies (18 atoms, 36 k-points, bands at 39 k-points): 10 s on 4 vCPUs (AMD EPYC)"}], "GGAs with dispersion forces": [{"method": "BEEF-vdW", "program": "VASP 6.6.1", "values": {"volume": 17.42, "a": 7.608, "c": 5.417}, "minus_measured": {"volume": 0.76, "a": 0.114, "c": 0.076}, "volume_above_measured_percent": 4.5}, {"method": "optB86b-vdW", "program": "VASP 6.6.1", "values": {"volume": 16.6, "a": 7.493, "c": 5.323}, "minus_measured": {"volume": -0.06, "a": -0.001, "c": -0.018}, "volume_above_measured_percent": -0.4}, {"method": "optB88-vdW", "program": "VASP 6.6.1", "values": {"volume": 16.55, "a": 7.484, "c": 5.318}, "minus_measured": {"volume": -0.11, "a": -0.01, "c": -0.023}, "volume_above_measured_percent": -0.7}, {"method": "PBE+D3", "program": "our DFT code", "values": {"volume": 16.47, "a": 7.476, "c": 5.305}, "minus_measured": {"volume": -0.19, "a": -0.018, "c": -0.036}, "volume_above_measured_percent": -1.1, "vCPU_hours": 0.043, "longest_run": "Our DFT code, PBE+D3 single point (18 atoms, 45 k-points, spin-polarised): 9 s on 4 vCPUs (AMD EPYC)"}, {"method": "rev-vdW-DF2", "program": "VASP 6.6.1", "values": {"volume": 16.65, "a": 7.499, "c": 5.329}, "minus_measured": {"volume": -0.01, "a": 0.005, "c": -0.012}, "volume_above_measured_percent": -0.1}, {"method": "revPBE+D3", "program": "our DFT code", "caution": "Some of these results are doubtful; see the notes after them.", "values": {"volume": 16.64, "a": 7.504, "c": 5.319}, "minus_measured": {"volume": -0.02, "a": 0.01, "c": -0.022}, "volume_above_measured_percent": -0.2, "vCPU_hours": 0.049, "longest_run": "Our DFT code, revPBE+D3 single point (18 atoms, 45 k-points, spin-polarised): 10 s on 4 vCPUs (AMD EPYC)", "notes_on_the_results": {"notes": ["D3's coefficients change steeply with this crystal's size, which may have given it a false cell, energy, modulus or magnetic order."]}}, {"method": "rVV10", "program": "VASP 6.6.1", "values": {"volume": 16.53, "a": 7.481, "c": 5.315}, "minus_measured": {"volume": -0.13, "a": -0.013, "c": -0.026}, "volume_above_measured_percent": -0.8}, {"method": "vdW-DF-cx", "program": "VASP 6.6.1", "values": {"volume": 16.92, "a": 7.539, "c": 5.358}, "minus_measured": {"volume": 0.26, "a": 0.045, "c": 0.017}, "volume_above_measured_percent": 1.5}, {"method": "vdW-DF2", "program": "VASP 6.6.1", "values": {"volume": 17.15, "a": 7.573, "c": 5.384}, "minus_measured": {"volume": 0.49, "a": 0.079, "c": 0.043}, "volume_above_measured_percent": 2.9}, {"method": "vdW-DF3-opt2", "program": "VASP 6.6.1", "values": {"volume": 16.44, "a": 7.469, "c": 5.306}, "minus_measured": {"volume": -0.22, "a": -0.025, "c": -0.035}, "volume_above_measured_percent": -1.3}], "meta-GGAs": [{"method": "LAK", "program": "VASP 6.6.1", "values": {"volume": 15.99, "a": 7.397, "c": 5.259}, "minus_measured": {"volume": -0.67, "a": -0.097, "c": -0.082}, "volume_above_measured_percent": -4.1}, {"method": "MS2", "program": "VASP 6.6.1", "values": {"volume": 16.37, "a": 7.455, "c": 5.301}, "minus_measured": {"volume": -0.29, "a": -0.039, "c": -0.04}, "volume_above_measured_percent": -1.8}, {"method": "revTPSS", "program": "VASP 6.6.1", "values": {"volume": 17.04, "a": 7.553, "c": 5.376}, "minus_measured": {"volume": 0.38, "a": 0.059, "c": 0.035}, "volume_above_measured_percent": 2.2}, {"method": "r²SCAN", "program": "our DFT code", "values": {"volume": 16.38, "a": 7.456, "c": 5.304}, "minus_measured": {"volume": -0.28, "a": -0.038, "c": -0.037}, "volume_above_measured_percent": -1.7, "vCPU_hours": 0.079, "longest_run": "Our DFT code, r²SCAN single point (18 atoms, 45 k-points, spin-polarised): 10 s on 4 vCPUs (AMD EPYC)"}, {"method": "r²SCAN", "program": "VASP 6.6.1", "values": {"volume": 16.27, "a": 7.44, "c": 5.291}, "minus_measured": {"volume": -0.39, "a": -0.054, "c": -0.05}, "volume_above_measured_percent": -2.4}, {"method": "r²SCAN", "program": "ABINIT 10.8.3", "values": {"volume": 16.5, "a": 7.472, "c": 5.32}, "minus_measured": {"volume": -0.16, "a": -0.022, "c": -0.021}, "volume_above_measured_percent": -1.0}, {"method": "r²SCAN+D3", "program": "our DFT code", "values": {"volume": 16.04, "a": 7.405, "c": 5.264}, "minus_measured": {"volume": -0.62, "a": -0.089, "c": -0.077}, "volume_above_measured_percent": -3.8, "vCPU_hours": 0.066, "longest_run": "Our DFT code, r²SCAN+D3 single point (18 atoms, 45 k-points, spin-polarised): 11 s on 4 vCPUs (AMD EPYC)"}, {"method": "r²SCAN+D4", "program": "our DFT code", "values": {"volume": 16.21, "a": 7.429, "c": 5.287}, "minus_measured": {"volume": -0.45, "a": -0.065, "c": -0.054}, "volume_above_measured_percent": -2.7, "vCPU_hours": 0.11, "longest_run": "Our DFT code, r²SCAN+D4 single point with band energies (18 atoms, 45 k-points, bands at 44 k-points): 14 s on 16 vCPUs (Intel Xeon)"}, {"method": "r²SCAN+rVV10", "program": "our DFT code", "values": {"volume": 16.06, "a": 7.408, "c": 5.27}, "minus_measured": {"volume": -0.6, "a": -0.086, "c": -0.071}, "volume_above_measured_percent": -3.6, "vCPU_hours": 0.12, "longest_run": "Our DFT code, r²SCAN+rVV10 single point (18 atoms, 45 k-points, spin-polarised): 12 s on 4 vCPUs (AMD EPYC)"}, {"method": "SCAN", "program": "VASP 6.6.1", "values": {"volume": 16.03, "a": 7.404, "c": 5.264}, "minus_measured": {"volume": -0.63, "a": -0.09, "c": -0.077}, "volume_above_measured_percent": -3.8}], "functionals with a Hubbard U": [{"method": "PBE+U", "program": "our DFT code", "values": {"volume": 17.3, "a": 7.591, "c": 5.404}, "minus_measured": {"volume": 0.64, "a": 0.097, "c": 0.063}, "volume_above_measured_percent": 3.8, "vCPU_hours": 0.06, "longest_run": "Our DFT code, PBE+U single point with band energies (18 atoms, 175 k-points, bands at 39 k-points): 12 s on 4 vCPUs (AMD EPYC)"}], "hybrid functionals": [{"method": "B3LYP", "program": "our DFT code", "values": {"volume": 17.04, "a": 7.544, "c": 5.389}, "minus_measured": {"volume": 0.38, "a": 0.05, "c": 0.048}, "volume_above_measured_percent": 2.3, "vCPU_hours": 0.69, "longest_run": "Our DFT code, B3LYP relaxation (18 atoms, 3×3×3 k-mesh, 6 steps): 1.9 min on 16 vCPUs (Intel Xeon)"}, {"method": "HSE06", "program": "our DFT code", "values": {"volume": 16.76, "a": 7.509, "c": 5.35}, "minus_measured": {"volume": 0.1, "a": 0.015, "c": 0.009}, "volume_above_measured_percent": 0.5, "vCPU_hours": 0.33, "longest_run": "Our DFT code, HSE06 relaxation (18 atoms, 3×3×3 k-mesh, 6 steps): 39 s on 16 vCPUs (Intel Xeon)"}, {"method": "HSE06", "program": "VASP 6.6.1", "values": {"volume": 16.79, "a": 7.514, "c": 5.354}, "minus_measured": {"volume": 0.13, "a": 0.02, "c": 0.013}, "volume_above_measured_percent": 0.8}, {"method": "HSE06+D3", "program": "our DFT code", "values": {"volume": 15.83, "a": 7.373, "c": 5.241}, "minus_measured": {"volume": -0.83, "a": -0.121, "c": -0.1}, "volume_above_measured_percent": -5.0, "vCPU_hours": 0.31, "longest_run": "Our DFT code, HSE06+D3 relaxation (18 atoms, 3×3×3 k-mesh, 5 steps): 29 s on 16 vCPUs (AMD EPYC)"}, {"method": "HSEsol", "program": "our DFT code", "values": {"volume": 16.21, "a": 7.428, "c": 5.288}, "minus_measured": {"volume": -0.45, "a": -0.066, "c": -0.053}, "volume_above_measured_percent": -2.7, "vCPU_hours": 0.59, "longest_run": "Our DFT code, HSEsol relaxation (18 atoms, 3×3×3 k-mesh, 4 steps): 92 s on 16 vCPUs (Intel Xeon)"}, {"method": "PBE0", "program": "our DFT code", "values": {"volume": 16.73, "a": 7.505, "c": 5.347}, "minus_measured": {"volume": 0.07, "a": 0.011, "c": 0.006}, "volume_above_measured_percent": 0.4, "vCPU_hours": 0.43, "longest_run": "Our DFT code, PBE0 relaxation (18 atoms, 3×3×3 k-mesh, 6 steps): 58 s on 16 vCPUs (Intel Xeon)"}, {"method": "r²SCAN0", "program": "our DFT code", "values": {"volume": 16.16, "a": 7.418, "c": 5.288}, "minus_measured": {"volume": -0.5, "a": -0.076, "c": -0.053}, "volume_above_measured_percent": -3.0, "vCPU_hours": 0.36, "longest_run": "Our DFT code, r²SCAN0 relaxation (18 atoms, 3×3×3 k-mesh, 5 steps): 34 s on 16 vCPUs (AMD EPYC)"}, {"method": "r²SCANh", "program": "our DFT code", "values": {"volume": 16.29, "a": 7.44, "c": 5.298}, "minus_measured": {"volume": -0.37, "a": -0.054, "c": -0.043}, "volume_above_measured_percent": -2.2, "vCPU_hours": 0.39, "longest_run": "Our DFT code, r²SCANh relaxation (18 atoms, 3×3×3 k-mesh, 5 steps): 35 s on 16 vCPUs (Intel Xeon)"}]}, "without_a_value": [{"methods": ["r²SCAN-L in VASP"], "why": "Our set-up doesn't run it."}, {"methods": ["OFR2 in VASP"], "why": "Our set-up doesn't run it."}]}